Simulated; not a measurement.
{"formula": "Bi2Te3", "space_group": "R-3m", "property": "sound and Debye temperature", "units": {"longitudinal speed of sound": "km/s", "transverse speed of sound": "km/s", "Debye temperature": "K"}, "notes": ["The starting structure is a measured one from the Crystallography Open Database, with 5 atoms in the primitive cell.", "A method without structure_from relaxed the crystal itself. Its time sums all of its runs on this crystal, with any search of magnetic orders. A method with structure_from starts from that ground state, whose runs its time leaves out, and so does one with relaxed_again_from, which then relaxes the crystal by its own method. Runs on elements and free atoms, which many crystals share, are mostly left out too. Machines differ, so like runs' times can differ severalfold. K-points are counted before symmetry."], "measured": [{"quantity": "longitudinal speed of sound", "value": 2.8, "conditions": "at 300 K, by resonant ultrasound spectroscopy, on a polycrystal", "source": "Peng, thesis, 2021"}, {"quantity": "transverse speed of sound", "value": 1.55, "conditions": "at 300 K, by resonant ultrasound spectroscopy, on a polycrystal", "source": "Peng, thesis, 2021"}, {"quantity": "Debye temperature", "value": 162, "conditions": "from the low-temperature heat capacity", "source": "Shoemake et al., Physical Review, 1969"}], "calculated": {"the local density approximation": [{"method": "LDA, from the elastic constants", "program": "our DFT code", "structure_from": "LDA", "calculation": "Christoffel's equation for sound", "notes": ["LDA has no long-range dispersion forces, so any speed that rests on contacts between neutral layers, chains or molecules is unsure."], "values": {"longitudinal speed of sound": 3.01, "transverse speed of sound": 1.74, "Debye temperature": 172}, "minus_measured": {"longitudinal speed of sound": 0.21, "transverse speed of sound": 0.19, "Debye temperature": 10}, "vCPU_hours": 2.6, "longest_run": "Our DFT code, LDA relaxation in a fixed cell for the elastic constants (5 atoms, 16×16×16 k-mesh, 4 steps): 3.9 min on 16 vCPUs (Intel Xeon)"}], "GGAs": [{"method": "PBE, from the elastic constants", "program": "our DFT code", "structure_from": "PBE", "calculation": "Christoffel's equation for sound", "notes": ["PBE has no long-range dispersion forces, so any speed that rests on contacts between neutral layers, chains or molecules is unsure."], "values": {"longitudinal speed of sound": 1.97, "transverse speed of sound": 1.21, "Debye temperature": 108}, "minus_measured": {"longitudinal speed of sound": -0.83, "transverse speed of sound": -0.34, "Debye temperature": -54}, "vCPU_hours": 0.38, "longest_run": "Our DFT code, PBE relaxation in a fixed cell for the elastic constants (5 atoms, 392 k-points, 4 steps): 38 s on 16 vCPUs (Intel Xeon)"}, {"method": "PBEsol, from the elastic constants", "program": "our DFT code", "structure_from": "PBEsol", "calculation": "Christoffel's equation for sound", "notes": ["PBEsol has no long-range dispersion forces, so any speed that rests on contacts between neutral layers, chains or molecules is unsure."], "values": {"longitudinal speed of sound": 2.81, "transverse speed of sound": 1.65, "Debye temperature": 162}, "minus_measured": {"longitudinal speed of sound": 0.01, "transverse speed of sound": 0.1, "Debye temperature": 0}, "vCPU_hours": 2.5, "longest_run": "Our DFT code, PBEsol relaxation in a fixed cell for the elastic constants (5 atoms, 16×16×16 k-mesh, 4 steps): 3.5 min on 16 vCPUs (Intel Xeon)"}], "GGAs with dispersion forces": [{"method": "optB86b-vdW, from the elastic constants", "program": "VASP 6.6.1", "structure_from": "optB86b-vdW", "calculation": "Christoffel's equation for sound", "values": {"longitudinal speed of sound": 2.65, "transverse speed of sound": 1.55, "Debye temperature": 150}, "minus_measured": {"longitudinal speed of sound": -0.15, "transverse speed of sound": 0.0, "Debye temperature": -12}}, {"method": "optB88-vdW, from the elastic constants", "program": "VASP 6.6.1", "structure_from": "optB88-vdW", "calculation": "Christoffel's equation for sound", "values": {"longitudinal speed of sound": 2.59, "transverse speed of sound": 1.51, "Debye temperature": 145}, "minus_measured": {"longitudinal speed of sound": -0.21, "transverse speed of sound": -0.04, "Debye temperature": -17}}, {"method": "PBE+D3, from the elastic constants", "program": "our DFT code", "structure_from": "PBE+D3", "calculation": "Christoffel's equation for sound", "values": {"longitudinal speed of sound": 2.92, "transverse speed of sound": 1.71, "Debye temperature": 166}, "minus_measured": {"longitudinal speed of sound": 0.12, "transverse speed of sound": 0.16, "Debye temperature": 4}, "vCPU_hours": 1.9, "longest_run": "Our DFT code, PBE+D3 relaxation in a fixed cell for the elastic constants (5 atoms, 16×16×16 k-mesh, 4 steps): 2.1 min on 16 vCPUs (Intel Xeon)"}, {"method": "rev-vdW-DF2, from the elastic constants", "program": "VASP 6.6.1", "structure_from": "rev-vdW-DF2", "calculation": "Christoffel's equation for sound", "values": {"longitudinal speed of sound": 2.65, "transverse speed of sound": 1.55, "Debye temperature": 150}, "minus_measured": {"longitudinal speed of sound": -0.15, "transverse speed of sound": 0.0, "Debye temperature": -12}}, {"method": "revPBE+D3, from the elastic constants", "program": "our DFT code", "structure_from": "revPBE+D3", "calculation": "Christoffel's equation for sound", "values": {"longitudinal speed of sound": 3.07, "transverse speed of sound": 1.79, "Debye temperature": 173}, "minus_measured": {"longitudinal speed of sound": 0.27, "transverse speed of sound": 0.24, "Debye temperature": 11}, "vCPU_hours": 2.3, "longest_run": "Our DFT code, revPBE+D3 relaxation in a fixed cell for the elastic constants (5 atoms, 16×16×16 k-mesh, 4 steps): 3.2 min on 16 vCPUs (Intel Xeon)"}, {"method": "rVV10, from the elastic constants", "program": "VASP 6.6.1", "structure_from": "rVV10", "calculation": "Christoffel's equation for sound", "values": {"longitudinal speed of sound": 2.76, "transverse speed of sound": 1.58, "Debye temperature": 152}, "minus_measured": {"longitudinal speed of sound": -0.04, "transverse speed of sound": 0.03, "Debye temperature": -10}}, {"method": "vdW-DF-cx, from the elastic constants", "program": "VASP 6.6.1", "structure_from": "vdW-DF-cx", "calculation": "Christoffel's equation for sound", "values": {"longitudinal speed of sound": 2.75, "transverse speed of sound": 1.61, "Debye temperature": 157}, "minus_measured": {"longitudinal speed of sound": -0.05, "transverse speed of sound": 0.06, "Debye temperature": -5}}, {"method": "vdW-DF2, from the elastic constants", "program": "VASP 6.6.1", "structure_from": "vdW-DF2", "calculation": "Christoffel's equation for sound", "values": {"longitudinal speed of sound": 2.39, "transverse speed of sound": 1.37, "Debye temperature": 127}, "minus_measured": {"longitudinal speed of sound": -0.41, "transverse speed of sound": -0.18, "Debye temperature": -35}}, {"method": "vdW-DF3-opt2, from the elastic constants", "program": "VASP 6.6.1", "structure_from": "vdW-DF3-opt2", "calculation": "Christoffel's equation for sound", "values": {"longitudinal speed of sound": 2.7, "transverse speed of sound": 1.58, "Debye temperature": 154}, "minus_measured": {"longitudinal speed of sound": -0.1, "transverse speed of sound": 0.03, "Debye temperature": -8}}], "meta-GGAs": [{"method": "LAK, from the elastic constants", "program": "VASP 6.6.1", "structure_from": "LAK", "calculation": "Christoffel's equation for sound", "notes": ["LAK has no long-range dispersion forces, so any speed that rests on contacts between neutral layers, chains or molecules is unsure."], "values": {"longitudinal speed of sound": 2.38, "transverse speed of sound": 1.36, "Debye temperature": 127}, "minus_measured": {"longitudinal speed of sound": -0.42, "transverse speed of sound": -0.19, "Debye temperature": -35}}, {"method": "revTPSS, from the elastic constants", "program": "VASP 6.6.1", "structure_from": "revTPSS", "calculation": "Christoffel's equation for sound", "notes": ["revTPSS has no long-range dispersion forces, so any speed that rests on contacts between neutral layers, chains or molecules is unsure."], "values": {"longitudinal speed of sound": 2.46, "transverse speed of sound": 1.46, "Debye temperature": 142}, "minus_measured": {"longitudinal speed of sound": -0.34, "transverse speed of sound": -0.09, "Debye temperature": -20}}, {"method": "r²SCAN+D3, from the elastic constants", "program": "our DFT code", "structure_from": "r²SCAN+D3", "calculation": "Christoffel's equation for sound", "values": {"longitudinal speed of sound": 2.64, "transverse speed of sound": 1.55, "Debye temperature": 151}, "minus_measured": {"longitudinal speed of sound": -0.16, "transverse speed of sound": 0.0, "Debye temperature": -11}, "vCPU_hours": 0.57, "longest_run": "Our DFT code, r²SCAN+D3 relaxation in a fixed cell for the elastic constants (5 atoms, 392 k-points, 6 steps): 41 s on 16 vCPUs (Intel Xeon)"}, {"method": "r²SCAN+D4, from the elastic constants", "program": "our DFT code", "structure_from": "r²SCAN+D4", "calculation": "Christoffel's equation for sound", "values": {"longitudinal speed of sound": 2.55, "transverse speed of sound": 1.5, "Debye temperature": 145}, "minus_measured": {"longitudinal speed of sound": -0.25, "transverse speed of sound": -0.05, "Debye temperature": -17}, "vCPU_hours": 0.63, "longest_run": "Our DFT code, r²SCAN+D4 relaxation in a fixed cell for the elastic constants (5 atoms, 392 k-points, 5 steps): 38 s on 16 vCPUs (Intel Xeon)"}, {"method": "r²SCAN+rVV10, from the elastic constants", "program": "our DFT code", "structure_from": "r²SCAN+rVV10", "calculation": "Christoffel's equation for sound", "values": {"longitudinal speed of sound": 2.66, "transverse speed of sound": 1.55, "Debye temperature": 151}, "minus_measured": {"longitudinal speed of sound": -0.14, "transverse speed of sound": 0.0, "Debye temperature": -11}, "vCPU_hours": 0.69, "longest_run": "Our DFT code, r²SCAN+rVV10 relaxation in a fixed cell for the elastic constants (5 atoms, 392 k-points, 4 steps): 41 s on 16 vCPUs (Intel Xeon)"}, {"method": "r²SCAN, from the elastic constants", "program": "our DFT code", "structure_from": "r²SCAN", "calculation": "Christoffel's equation for sound", "notes": ["r²SCAN has no long-range dispersion forces, so any speed that rests on contacts between neutral layers, chains or molecules is unsure."], "values": {"longitudinal speed of sound": 2.27, "transverse speed of sound": 1.35, "Debye temperature": 126}, "minus_measured": {"longitudinal speed of sound": -0.53, "transverse speed of sound": -0.2, "Debye temperature": -36}, "vCPU_hours": 0.55, "longest_run": "Our DFT code, r²SCAN relaxation in a fixed cell for the elastic constants (5 atoms, 392 k-points, 4 steps): 31 s on 16 vCPUs (Intel Xeon)"}], "hybrid functionals": [{"method": "HSE06+D3, from the polycrystal's moduli", "program": "our DFT code", "structure_from": "HSE06+D3", "calculation": "small strains in HSE06", "notes": ["Our DFT code strained the relaxed crystal in HSE06+D3. Its stresses are corrected for a coarse k-mesh by runs of r²SCAN+rVV10."], "values": {"Debye temperature": 185}, "minus_measured": {"Debye temperature": 23}, "vCPU_hours": 12, "longest_run": "Our DFT code, HSE06+D3 relaxation in a fixed cell for the elastic constants (5 atoms, 50 k-points, 3 steps): 7.8 min on 16 vCPUs (Intel Xeon)"}, {"method": "HSEsol, from the polycrystal's moduli", "program": "our DFT code", "structure_from": "HSEsol", "calculation": "small strains in a hybrid", "notes": ["Our DFT code strained the relaxed crystal in HSEsol. Its stresses are corrected for a coarse k-mesh by runs of r²SCAN."], "values": {"Debye temperature": 157}, "minus_measured": {"Debye temperature": -5}, "vCPU_hours": 3.0, "longest_run": "Our DFT code, HSEsol relaxation in a fixed cell for the elastic constants (5 atoms, 50 k-points, 3 steps): 2.9 min on 16 vCPUs (Intel Xeon)"}, {"method": "PBE0, from the polycrystal's moduli", "program": "our DFT code", "structure_from": "PBE0", "calculation": "small strains in a hybrid", "notes": ["Our DFT code strained the relaxed crystal in PBE0. Its stresses are corrected for a coarse k-mesh by runs of r²SCAN."], "values": {"Debye temperature": 119}, "minus_measured": {"Debye temperature": -43}, "vCPU_hours": 2.1, "longest_run": "Our DFT code, PBE0 relaxation in a fixed cell for the elastic constants (5 atoms, 49 k-points, 3 steps): 1.9 min on 16 vCPUs (Intel Xeon)"}, {"method": "r²SCAN0, from the polycrystal's moduli", "program": "our DFT code", "structure_from": "r²SCAN0", "calculation": "small strains in a hybrid", "notes": ["Our DFT code strained the relaxed crystal in r²SCAN0. Its stresses are corrected for a coarse k-mesh by runs of r²SCAN."], "values": {"Debye temperature": 132}, "minus_measured": {"Debye temperature": -30}, "vCPU_hours": 3.4, "longest_run": "Our DFT code, r²SCAN0 relaxation in a fixed cell for the elastic constants (5 atoms, 50 k-points, 3 steps): 3.3 min on 16 vCPUs (Intel Xeon)"}, {"method": "r²SCANh, from the polycrystal's moduli", "program": "our DFT code", "structure_from": "r²SCANh", "calculation": "small strains in a hybrid", "notes": ["Our DFT code strained the relaxed crystal in r²SCANh. Its stresses are corrected for a coarse k-mesh by runs of r²SCAN."], "values": {"Debye temperature": 131}, "minus_measured": {"Debye temperature": -31}, "vCPU_hours": 2.9, "longest_run": "Our DFT code, r²SCANh relaxation in a fixed cell for the elastic constants (5 atoms, 50 k-points, 3 steps): 4.0 min on 16 vCPUs (Intel Xeon)"}]}, "without_a_value": [{"methods": ["Christoffel's equation for sound, on RPBE in our DFT code"], "why": "It ran, and gave no value of this that we count. Its report says: Hill's mean would give a bulk modulus of 6.3 GPa and a shear modulus of 3.9 GPa. Those may be far off, and don't count as results, since the strain ε₄ costs too little to tell whether the crystal is mechanically stable."}, {"methods": ["Christoffel's equation for sound, on revPBE in our DFT code"], "why": "It ran, and gave no value of this that we count. Its report says: Hill's mean would give a bulk modulus of 5.0 GPa and a shear modulus of 3.6 GPa. Those may be far off, and don't count as results, since the strain ε₃ costs too little to tell whether the crystal is mechanically stable."}, {"methods": ["Christoffel's equation for sound, on BLYP in our DFT code"], "why": "It ran, and gave no value of this that we count. Its report says: Hill's mean would give a bulk modulus of 4.3 GPa and a shear modulus of 3.3 GPa. Those may be far off, and don't count as results, since the strain ε₃ costs too little to tell whether the crystal is mechanically stable."}, {"methods": ["Christoffel's equation for sound, on AM05 in VASP"], "why": "It ran, and gave no value of this that we count. Its report says: Hill's mean would give a bulk modulus of 5.3 GPa and a shear modulus of 3.5 GPa. Those may be far off, and don't count as results, since the strain ε₃ costs too little to tell whether the crystal is mechanically stable."}, {"methods": ["small strains in a hybrid, on B3LYP in our DFT code"], "why": "It ran, and gave no value of this that we count. Its report says: No moduli are given, since the strain ε₃ costs too little to tell whether the crystal is mechanically stable."}, {"methods": ["Christoffel's equation for sound, on SCAN in VASP"], "why": "It ran, and gave no value of this that we count. Its report says: Sound, from the elastic constants by VASP's SCAN: not settled. Two cells with opposite strains lie on average 0.04 meV per atom lower than they would if their stress were linear in the strain, so the stresses give no reliable elastic constants. That happens where the atoms are about to shift off their places, and any strain of that kind tips them."}]}